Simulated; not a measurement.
{"formula": "CuGaS2", "space_group": "I-42d", "property": "optical phonons", "units": {"highest phonon at Γ without LO–TO splitting": "cm⁻¹"}, "notes": ["A measured frequency includes anharmonicity, which a harmonic one leaves out, and a mode that the measurement doesn't see can lie higher.", "The starting structure is a measured one from the Crystallography Open Database, with 8 atoms in the primitive cell.", "A method without structure_from relaxed the crystal itself. Its time sums all of its runs on this crystal, with any search of magnetic orders. A method with structure_from starts from that ground state, whose runs its time leaves out, and so does one with relaxed_again_from, which then relaxes the crystal by its own method. Runs on elements and free atoms, which many crystals share, are mostly left out too. Machines differ, so like runs' times can differ severalfold. K-points are counted before symmetry."], "notes_on_several_methods": [{"methods": ["B3LYP", "HSE06", "HSE06+D3", "HSEsol", "PBE0", "r²SCAN0", "r²SCANh"], "note": "The force constants come from a coarser k-mesh than usual, and are corrected by the change that r²SCAN shows between the two."}], "measured": [{"quantity": "highest zone-centre phonon that isn't an LO mode", "value": 372, "conditions": "a mean of published values", "source": "quoted by Romero et al., arXiv:1102.0819, 2011"}], "calculated": {"learned potentials": [{"method": "PET-MAD, harmonic, on a structure that the potential relaxed and DFT didn't", "program": "the learned potential PET-MAD", "relaxed_again_from": "r²SCAN", "calculation": "harmonic phonons in a learned potential", "values": {"highest phonon at Γ without LO–TO splitting": 347}, "minus_measured": {"highest phonon at Γ without LO–TO splitting": -25}, "vCPU_hours": 0.056, "longest_run": "phonopy, phonon spectrum and thermal properties from given force constants (8 atoms): 2 s on 4 vCPUs (AMD EPYC)"}, {"method": "PET-OMAD, harmonic, on a structure that the potential relaxed and DFT didn't", "program": "the learned potential PET-OMAD", "relaxed_again_from": "r²SCAN", "calculation": "harmonic phonons in a learned potential", "values": {"highest phonon at Γ without LO–TO splitting": 351}, "minus_measured": {"highest phonon at Γ without LO–TO splitting": -21}, "vCPU_hours": 0.033, "longest_run": "phonopy, phonon spectrum and thermal properties from given force constants (8 atoms): 2 s on 4 vCPUs (AMD EPYC)"}, {"method": "PET-OMat, harmonic, on a structure that the potential relaxed and DFT didn't", "program": "the learned potential PET-OMat", "relaxed_again_from": "r²SCAN", "calculation": "harmonic phonons in a learned potential", "values": {"highest phonon at Γ without LO–TO splitting": 343}, "minus_measured": {"highest phonon at Γ without LO–TO splitting": -29}, "vCPU_hours": 0.032, "longest_run": "phonopy, phonon spectrum and thermal properties from given force constants (8 atoms): 2 s on 4 vCPUs (AMD EPYC)"}], "the local density approximation": [{"method": "LDA", "program": "our DFT code", "structure_from": "LDA", "calculation": "lattice dynamics at Γ", "values": {"highest phonon at Γ without LO–TO splitting": 367}, "minus_measured": {"highest phonon at Γ without LO–TO splitting": -5}, "vCPU_hours": 0.076, "longest_run": "Our DFT code, LDA DFPT Γ-point phonons with their ground state (8 atoms, 147 k-points): 68 s on 4 vCPUs (AMD EPYC)"}], "GGAs": [{"method": "AM05", "program": "VASP 6.6.1", "structure_from": "AM05", "calculation": "lattice dynamics at Γ", "values": {"highest phonon at Γ without LO–TO splitting": 353}, "minus_measured": {"highest phonon at Γ without LO–TO splitting": -19}}, {"method": "BLYP", "program": "our DFT code", "structure_from": "BLYP", "calculation": "lattice dynamics at Γ", "values": {"highest phonon at Γ without LO–TO splitting": 315}, "minus_measured": {"highest phonon at Γ without LO–TO splitting": -57}, "vCPU_hours": 0.24, "longest_run": "Our DFT code, BLYP DFPT Γ-point phonons with their ground state (8 atoms, 245 k-points): 55 s on 16 vCPUs (AMD EPYC)"}, {"method": "PBE", "program": "our DFT code", "structure_from": "PBE", "calculation": "lattice dynamics at Γ", "values": {"highest phonon at Γ without LO–TO splitting": 339}, "minus_measured": {"highest phonon at Γ without LO–TO splitting": -33}, "vCPU_hours": 0.22, "longest_run": "Our DFT code, PBE DFPT Γ-point phonons with their ground state (8 atoms, 245 k-points): 50 s on 16 vCPUs (Intel Xeon)"}, {"method": "PBEsol", "program": "our DFT code", "structure_from": "PBEsol", "calculation": "lattice dynamics at Γ", "values": {"highest phonon at Γ without LO–TO splitting": 356}, "minus_measured": {"highest phonon at Γ without LO–TO splitting": -16}, "vCPU_hours": 0.22, "longest_run": "Our DFT code, PBEsol DFPT Γ-point phonons with their ground state (8 atoms, 147 k-points): 49 s on 16 vCPUs (AMD EPYC)"}, {"method": "PBEsol, harmonic, on the crystal relaxed again in that", "program": "our DFT code", "relaxed_again_from": "r²SCAN", "calculation": "harmonic phonons", "values": {"highest phonon at Γ without LO–TO splitting": 357}, "minus_measured": {"highest phonon at Γ without LO–TO splitting": -15}, "vCPU_hours": 7.4, "longest_run": "Our DFT code, PBEsol DFPT permittivity and Born charges with their ground state (8 atoms, 147 k-points, 3,264-point non-uniform k-mesh for the field's response in a reduced basis): 3.4 min on 32 vCPUs (Intel Xeon)"}, {"method": "revPBE", "program": "our DFT code", "structure_from": "revPBE", "calculation": "lattice dynamics at Γ", "values": {"highest phonon at Γ without LO–TO splitting": 330}, "minus_measured": {"highest phonon at Γ without LO–TO splitting": -42}, "vCPU_hours": 0.48, "longest_run": "Our DFT code, revPBE DFPT Γ-point phonons with their ground state (8 atoms, 245 k-points): 1.8 min on 16 vCPUs (Intel Xeon)"}, {"method": "RPBE", "program": "our DFT code", "structure_from": "RPBE", "calculation": "lattice dynamics at Γ", "values": {"highest phonon at Γ without LO–TO splitting": 326}, "minus_measured": {"highest phonon at Γ without LO–TO splitting": -46}, "vCPU_hours": 0.23, "longest_run": "Our DFT code, RPBE DFPT Γ-point phonons with their ground state (8 atoms, 245 k-points): 51 s on 16 vCPUs (Intel Xeon)"}], "GGAs with dispersion forces": [{"method": "BEEF-vdW", "program": "VASP 6.6.1", "structure_from": "BEEF-vdW", "calculation": "lattice dynamics at Γ", "values": {"highest phonon at Γ without LO–TO splitting": 333}, "minus_measured": {"highest phonon at Γ without LO–TO splitting": -39}}, {"method": "optB86b-vdW", "program": "VASP 6.6.1", "structure_from": "optB86b-vdW", "calculation": "lattice dynamics at Γ", "values": {"highest phonon at Γ without LO–TO splitting": 348}, "minus_measured": {"highest phonon at Γ without LO–TO splitting": -24}}, {"method": "optB88-vdW", "program": "VASP 6.6.1", "structure_from": "optB88-vdW", "calculation": "lattice dynamics at Γ", "values": {"highest phonon at Γ without LO–TO splitting": 341}, "minus_measured": {"highest phonon at Γ without LO–TO splitting": -31}}, {"method": "PBE+D3", "program": "our DFT code", "structure_from": "PBE+D3", "calculation": "lattice dynamics at Γ", "values": {"highest phonon at Γ without LO–TO splitting": 359}, "minus_measured": {"highest phonon at Γ without LO–TO splitting": -13}, "vCPU_hours": 0.14, "longest_run": "Our DFT code, PBE+D3 DFPT Γ-point phonons with their ground state (8 atoms, 147 k-points): 31 s on 16 vCPUs (Intel Xeon)"}, {"method": "rev-vdW-DF2", "program": "VASP 6.6.1", "structure_from": "rev-vdW-DF2", "calculation": "lattice dynamics at Γ", "values": {"highest phonon at Γ without LO–TO splitting": 346}, "minus_measured": {"highest phonon at Γ without LO–TO splitting": -26}}, {"method": "revPBE+D3", "program": "our DFT code", "structure_from": "revPBE+D3", "calculation": "lattice dynamics at Γ", "values": {"highest phonon at Γ without LO–TO splitting": 371}, "minus_measured": {"highest phonon at Γ without LO–TO splitting": -1}, "vCPU_hours": 0.13, "longest_run": "Our DFT code, revPBE+D3 DFPT Γ-point phonons with their ground state (8 atoms, 147 k-points): 29 s on 16 vCPUs (Intel Xeon)"}, {"method": "rVV10", "program": "VASP 6.6.1", "structure_from": "rVV10", "calculation": "lattice dynamics at Γ", "values": {"highest phonon at Γ without LO–TO splitting": 334}, "minus_measured": {"highest phonon at Γ without LO–TO splitting": -38}}, {"method": "vdW-DF-cx", "program": "VASP 6.6.1", "structure_from": "vdW-DF-cx", "calculation": "lattice dynamics at Γ", "values": {"highest phonon at Γ without LO–TO splitting": 354}, "minus_measured": {"highest phonon at Γ without LO–TO splitting": -18}}, {"method": "vdW-DF2", "program": "VASP 6.6.1", "structure_from": "vdW-DF2", "calculation": "lattice dynamics at Γ", "values": {"highest phonon at Γ without LO–TO splitting": 306}, "minus_measured": {"highest phonon at Γ without LO–TO splitting": -66}}, {"method": "vdW-DF3-opt2", "program": "VASP 6.6.1", "structure_from": "vdW-DF3-opt2", "calculation": "lattice dynamics at Γ", "values": {"highest phonon at Γ without LO–TO splitting": 347}, "minus_measured": {"highest phonon at Γ without LO–TO splitting": -25}}], "meta-GGAs": [{"method": "LAK", "program": "VASP 6.6.1", "structure_from": "LAK", "calculation": "lattice dynamics at Γ", "values": {"highest phonon at Γ without LO–TO splitting": 351}, "minus_measured": {"highest phonon at Γ without LO–TO splitting": -21}}, {"method": "MS2", "program": "VASP 6.6.1", "structure_from": "MS2", "calculation": "lattice dynamics at Γ", "values": {"highest phonon at Γ without LO–TO splitting": 363}, "minus_measured": {"highest phonon at Γ without LO–TO splitting": -9}}, {"method": "OFR2", "program": "VASP 6.6.1", "structure_from": "OFR2", "calculation": "lattice dynamics at Γ", "values": {"highest phonon at Γ without LO–TO splitting": 358}, "minus_measured": {"highest phonon at Γ without LO–TO splitting": -14}}, {"method": "revTPSS", "program": "VASP 6.6.1", "structure_from": "revTPSS", "calculation": "lattice dynamics at Γ", "values": {"highest phonon at Γ without LO–TO splitting": 349}, "minus_measured": {"highest phonon at Γ without LO–TO splitting": -23}}, {"method": "r²SCAN", "program": "our DFT code", "structure_from": "r²SCAN", "calculation": "lattice dynamics at Γ", "values": {"highest phonon at Γ without LO–TO splitting": 361}, "minus_measured": {"highest phonon at Γ without LO–TO splitting": -11}, "vCPU_hours": 0.65, "longest_run": "Our DFT code, r²SCAN DFPT Γ-point phonons with their ground state (8 atoms, 147 k-points): 2.4 min on 16 vCPUs (Intel Xeon)"}, {"method": "r²SCAN+D3", "program": "our DFT code", "structure_from": "r²SCAN+D3", "calculation": "lattice dynamics at Γ", "values": {"highest phonon at Γ without LO–TO splitting": 369}, "minus_measured": {"highest phonon at Γ without LO–TO splitting": -3}, "vCPU_hours": 0.31, "longest_run": "Our DFT code, r²SCAN+D3 DFPT Γ-point phonons with their ground state (8 atoms, 147 k-points): 70 s on 16 vCPUs (AMD EPYC)"}, {"method": "r²SCAN+D4", "program": "our DFT code", "structure_from": "r²SCAN+D4", "calculation": "lattice dynamics at Γ", "values": {"highest phonon at Γ without LO–TO splitting": 368}, "minus_measured": {"highest phonon at Γ without LO–TO splitting": -4}, "vCPU_hours": 0.42, "longest_run": "Our DFT code, r²SCAN+D4 finite-difference Γ-point phonons with their ground state (8 atoms, 147 k-points): 94 s on 16 vCPUs (Intel Xeon)"}, {"method": "r²SCAN+rVV10", "program": "our DFT code", "structure_from": "r²SCAN+rVV10", "calculation": "lattice dynamics at Γ", "values": {"highest phonon at Γ without LO–TO splitting": 367}, "minus_measured": {"highest phonon at Γ without LO–TO splitting": -5}, "vCPU_hours": 1.7, "longest_run": "Our DFT code, r²SCAN+rVV10 finite-difference Γ-point phonons with their ground state (8 atoms, 147 k-points): 6.2 min on 16 vCPUs (Intel Xeon)"}, {"method": "r²SCAN, harmonic", "program": "our DFT code", "structure_from": "r²SCAN", "calculation": "harmonic phonons", "values": {"highest phonon at Γ without LO–TO splitting": 361}, "minus_measured": {"highest phonon at Γ without LO–TO splitting": -11}, "vCPU_hours": 4.6, "longest_run": "Our DFT code, r²SCAN DFPT permittivity and Born charges with their ground state (8 atoms, 147 k-points, 960-point k-mesh for the field's response in a reduced basis): 4.2 min on 16 vCPUs (Intel Xeon)"}, {"method": "r²SCAN-L", "program": "VASP 6.6.1", "structure_from": "r²SCAN-L", "calculation": "lattice dynamics at Γ", "values": {"highest phonon at Γ without LO–TO splitting": 350}, "minus_measured": {"highest phonon at Γ without LO–TO splitting": -22}}, {"method": "SCAN", "program": "VASP 6.6.1", "structure_from": "SCAN", "calculation": "lattice dynamics at Γ", "values": {"highest phonon at Γ without LO–TO splitting": 362}, "minus_measured": {"highest phonon at Γ without LO–TO splitting": -10}}], "hybrid functionals": [{"method": "B3LYP", "program": "our DFT code", "structure_from": "B3LYP", "calculation": "lattice dynamics at Γ", "values": {"highest phonon at Γ without LO–TO splitting": 344}, "minus_measured": {"highest phonon at Γ without LO–TO splitting": -28}, "vCPU_hours": 2.2, "longest_run": "Our DFT code, B3LYP DFPT Γ-point phonons with their ground state (8 atoms, 32 k-points): 5.3 min on 16 vCPUs (Intel Xeon)"}, {"method": "HSE06", "program": "our DFT code", "structure_from": "HSE06", "calculation": "lattice dynamics at Γ", "values": {"highest phonon at Γ without LO–TO splitting": 364}, "minus_measured": {"highest phonon at Γ without LO–TO splitting": -8}, "vCPU_hours": 2.0, "longest_run": "Our DFT code, HSE06 DFPT Γ-point phonons with their ground state (8 atoms, 32 k-points): 3.6 min on 16 vCPUs (AMD EPYC)"}, {"method": "HSE06+D3", "program": "our DFT code", "structure_from": "HSE06+D3", "calculation": "lattice dynamics at Γ", "values": {"highest phonon at Γ without LO–TO splitting": 385}, "minus_measured": {"highest phonon at Γ without LO–TO splitting": 13}, "vCPU_hours": 1.9, "longest_run": "Our DFT code, HSE06+D3 DFPT Γ-point phonons with their ground state (8 atoms, 32 k-points): 5.9 min on 16 vCPUs (Intel Xeon)"}, {"method": "HSEsol", "program": "our DFT code", "structure_from": "HSEsol", "calculation": "lattice dynamics at Γ", "values": {"highest phonon at Γ without LO–TO splitting": 376}, "minus_measured": {"highest phonon at Γ without LO–TO splitting": 4}, "vCPU_hours": 2.2, "longest_run": "Our DFT code, HSEsol DFPT Γ-point phonons with their ground state (8 atoms, 32 k-points): 5.6 min on 16 vCPUs (Intel Xeon)"}, {"method": "PBE0", "program": "our DFT code", "structure_from": "PBE0", "calculation": "lattice dynamics at Γ", "values": {"highest phonon at Γ without LO–TO splitting": 367}, "minus_measured": {"highest phonon at Γ without LO–TO splitting": -5}, "vCPU_hours": 1.6, "longest_run": "Our DFT code, PBE0 DFPT Γ-point phonons with their ground state (8 atoms, 32 k-points): 3.9 min on 16 vCPUs (AMD EPYC)"}, {"method": "r²SCAN0", "program": "our DFT code", "structure_from": "r²SCAN0", "calculation": "lattice dynamics at Γ", "values": {"highest phonon at Γ without LO–TO splitting": 377}, "minus_measured": {"highest phonon at Γ without LO–TO splitting": 5}, "vCPU_hours": 3.6, "longest_run": "Our DFT code, r²SCAN0 DFPT Γ-point phonons with their ground state (8 atoms, 32 k-points): 12 min on 16 vCPUs (Intel Xeon)"}, {"method": "r²SCANh", "program": "our DFT code", "structure_from": "r²SCANh", "calculation": "lattice dynamics at Γ", "values": {"highest phonon at Γ without LO–TO splitting": 368}, "minus_measured": {"highest phonon at Γ without LO–TO splitting": -4}, "vCPU_hours": 1.5, "longest_run": "Our DFT code, r²SCANh DFPT Γ-point phonons with their ground state (8 atoms, 32 k-points): 4.2 min on 16 vCPUs (Intel Xeon)"}]}}